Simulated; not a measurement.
{"formula": "YF3", "space_group": "Pnma", "property": "formation and cohesive energy", "units": {"formation energy": "eV per atom", "cohesive energy": "eV per atom"}, "notes": ["A measured enthalpy of formation is usually for about 298 K, and from the elements in their standard states. It includes zero-point motion and the heat that the compound and its elements take up from 0 K, which a calculated formation energy leaves out.", "The measured volume is a single paper's, mostly at room temperature, and other papers' can differ from it by 1 or 2%.", "The starting structure is a measured one from the Crystallography Open Database, with 16 atoms in the primitive cell.", "A method without structure_from relaxed the crystal itself. Its time sums all of its runs on this crystal, with any search of magnetic orders. A method with structure_from starts from that ground state, whose runs its time leaves out, and so does one with relaxed_again_from, which then relaxes the crystal by its own method. Runs on elements and free atoms, which many crystals share, are mostly left out too. Machines differ, so like runs' times can differ severalfold. K-points are counted before symmetry."], "measured": [{"quantity": "enthalpy of formation", "value": -4.452, "conditions": "at 298 K, taken here to be of the form with space group Pnma", "source": "quoted by dos Santos et al., arXiv:1106.2964, 2011"}, {"quantity": "cohesive energy", "value": 6.16, "conditions": "as an enthalpy, which we made from the first enthalpy of formation above and the elements' measured enthalpies of atomisation at 298 K", "source": "for the elements, Li, A Compendium of Geochemistry, 2000, Table I-2, mostly from the NBS tables of 1982; Cox et al., CODATA Key Values for Thermodynamics, 1989", "remark": "Vibrations, and the free atoms' spin–orbit coupling, usually put such a value below the cohesive energy that is calculated without them, most of all with light or with heavy elements."}], "calculated": {"learned potentials": [{"method": "MACE-MPA-0 (a learned potential that was trained on PBE), at its own relaxed structure and not DFT's", "program": "UPET 0.3.1; MACE 0.3.16; ASE 3.30", "values": {"formation energy": -4.083}, "minus_measured": {"formation energy": 0.369}, "vCPU_hours": 0.32, "longest_run": "The learned potentials MACE-MPA-0, PET-MAD, PET-OMat and PET-OMATPES, relaxation in each (38 atoms): 58 s on 4 vCPUs (AMD EPYC)", "time_is_shared_with": ["PET-MAD", "PET-OMATPES", "PET-OMat"]}, {"method": "PET-MAD (a learned potential that was trained on r²SCAN), at its own relaxed structure and not DFT's", "program": "UPET 0.3.1; MACE 0.3.16; ASE 3.30", "values": {"formation energy": -4.507}, "minus_measured": {"formation energy": -0.055}, "vCPU_hours": 0.32, "longest_run": "The learned potentials MACE-MPA-0, PET-MAD, PET-OMat and PET-OMATPES, relaxation in each (38 atoms): 58 s on 4 vCPUs (AMD EPYC)", "time_is_shared_with": ["PET-OMATPES", "PET-OMat", "MACE-MPA-0"]}, {"method": "PET-OMat (a learned potential that was trained on PBE), at its own relaxed structure and not DFT's", "program": "UPET 0.3.1; MACE 0.3.16; ASE 3.30", "values": {"formation energy": -4.12}, "minus_measured": {"formation energy": 0.332}, "vCPU_hours": 0.32, "longest_run": "The learned potentials MACE-MPA-0, PET-MAD, PET-OMat and PET-OMATPES, relaxation in each (38 atoms): 58 s on 4 vCPUs (AMD EPYC)", "time_is_shared_with": ["PET-MAD", "PET-OMATPES", "MACE-MPA-0"]}, {"method": "PET-OMATPES (a learned potential that was trained on r²SCAN), at its own relaxed structure and not DFT's", "program": "UPET 0.3.1; MACE 0.3.16; ASE 3.30", "values": {"formation energy": -4.504}, "minus_measured": {"formation energy": -0.052}, "vCPU_hours": 0.32, "longest_run": "The learned potentials MACE-MPA-0, PET-MAD, PET-OMat and PET-OMATPES, relaxation in each (38 atoms): 58 s on 4 vCPUs (AMD EPYC)", "time_is_shared_with": ["PET-MAD", "PET-OMat", "MACE-MPA-0"]}], "the local density approximation": [{"method": "LDA", "program": "our DFT code", "notes": ["Its PAW files were made for PBE, and in tests two programs' LDA formation energies typically differed by 0.01 eV per atom, and by 0.02 in oxides."], "values": {"formation energy": -4.438}, "minus_measured": {"formation energy": 0.014}, "volume_above_measured_percent": -5.2, "vCPU_hours": 0.089, "longest_run": "Our DFT code, LDA single point with band energies (16 atoms, 54 k-points, bands at 89 k-points): 17 s on 4 vCPUs (Intel Xeon)"}], "GGAs": [{"method": "BLYP", "program": "our DFT code", "values": {"formation energy": -4.26}, "minus_measured": {"formation energy": 0.192}, "volume_above_measured_percent": 12.3, "vCPU_hours": 0.098, "longest_run": "Our DFT code, BLYP relaxation (16 atoms, 48 k-points, 9 steps): 19 s on 4 vCPUs (Intel Xeon)"}, {"method": "PBE", "program": "VASP 6.6.1", "values": {"formation energy": -4.116}, "minus_measured": {"formation energy": 0.336}, "volume_above_measured_percent": 8.5}, {"method": "PBE", "program": "our DFT code", "values": {"formation energy": -4.112}, "minus_measured": {"formation energy": 0.34}, "volume_above_measured_percent": 8.3, "vCPU_hours": 0.098, "longest_run": "Our DFT code, PBE relaxation (16 atoms, 48 k-points, 11 steps): 21 s on 4 vCPUs (Intel Xeon)"}, {"method": "PBEsol", "program": "our DFT code", "values": {"formation energy": -4.157}, "minus_measured": {"formation energy": 0.295}, "volume_above_measured_percent": -1.0, "vCPU_hours": 0.09, "longest_run": "Our DFT code, PBEsol single point with band energies (16 atoms, 48 k-points, bands at 87 k-points): 22 s on 4 vCPUs (Intel Xeon)"}, {"method": "PBEsol", "program": "VASP 6.6.1", "values": {"formation energy": -4.161}, "minus_measured": {"formation energy": 0.291}, "volume_above_measured_percent": -1.2}, {"method": "revPBE", "program": "our DFT code", "values": {"formation energy": -3.97}, "minus_measured": {"formation energy": 0.482}, "volume_above_measured_percent": 13.9, "vCPU_hours": 0.093, "longest_run": "Our DFT code, revPBE single point with band energies (16 atoms, 48 k-points, bands at 72 k-points): 21 s on 4 vCPUs (Intel Xeon)"}, {"method": "RPBE", "program": "our DFT code", "values": {"formation energy": -3.977}, "minus_measured": {"formation energy": 0.475}, "volume_above_measured_percent": 15.5, "vCPU_hours": 0.091, "longest_run": "Our DFT code, RPBE single point with band energies (16 atoms, 48 k-points, bands at 73 k-points): 23 s on 4 vCPUs (Intel Xeon)"}], "GGAs with dispersion forces": [{"method": "BEEF-vdW", "program": "VASP 6.6.1", "values": {"formation energy": -4.262}, "minus_measured": {"formation energy": 0.19}, "volume_above_measured_percent": 11.0}, {"method": "optB86b-vdW", "program": "VASP 6.6.1", "values": {"formation energy": -4.314}, "minus_measured": {"formation energy": 0.138}, "volume_above_measured_percent": 0.8}, {"method": "PBE+D3", "program": "our DFT code", "values": {"formation energy": -4.166}, "minus_measured": {"formation energy": 0.286}, "volume_above_measured_percent": 3.0, "vCPU_hours": 0.092, "longest_run": "Our DFT code, PBE+D3 single point with band energies (16 atoms, 48 k-points, bands at 87 k-points): 20 s on 4 vCPUs (Intel Xeon)"}, {"method": "rev-vdW-DF2", "program": "VASP 6.6.1", "values": {"formation energy": -4.292}, "minus_measured": {"formation energy": 0.16}, "volume_above_measured_percent": 1.1}, {"method": "revPBE+D3", "program": "our DFT code", "values": {"formation energy": -4.074}, "minus_measured": {"formation energy": 0.378}, "volume_above_measured_percent": 7.1, "vCPU_hours": 0.11, "longest_run": "Our DFT code, revPBE+D3 relaxation (16 atoms, 48 k-points, 9 steps): 20 s on 4 vCPUs (Intel Xeon)"}, {"method": "rVV10", "program": "VASP 6.6.1", "values": {"formation energy": -4.325}, "minus_measured": {"formation energy": 0.127}, "volume_above_measured_percent": 2.5}, {"method": "vdW-DF-cx", "program": "VASP 6.6.1", "values": {"formation energy": -4.237}, "minus_measured": {"formation energy": 0.215}, "volume_above_measured_percent": -0.1}, {"method": "vdW-DF2", "program": "VASP 6.6.1", "values": {"formation energy": -4.475}, "minus_measured": {"formation energy": -0.023}, "volume_above_measured_percent": 7.7}, {"method": "vdW-DF3-opt2", "program": "VASP 6.6.1", "values": {"formation energy": -4.33}, "minus_measured": {"formation energy": 0.122}, "volume_above_measured_percent": 0.3}, {"method": "BEEF-vdW, with its ensemble's spread", "program": "VASP 6.6.1", "relaxed_again_from": "r²SCAN", "uncertainty_of_the_calculation": {"formation energy": 0.29}, "values": {"formation energy": -4.262}, "minus_measured": {"formation energy": 0.19}}], "meta-GGAs": [{"method": "LAK", "program": "VASP 6.6.1", "notes": ["Its formation energy is from hcp Y (space group P6_3/mmc, ferromagnetic in LAK, unlike the real metal) and F₂ molecules."], "values": {"formation energy": -4.582}, "minus_measured": {"formation energy": -0.13}, "volume_above_measured_percent": 2.0}, {"method": "MS2", "program": "VASP 6.6.1", "values": {"formation energy": -4.145}, "minus_measured": {"formation energy": 0.307}, "volume_above_measured_percent": 0.3, "notes_on_the_results": {"notes": ["Its formation energy is from hcp Y (space group P6_3/mmc, ferromagnetic in MS2, unlike the real metal) and F₂ molecules."]}}, {"method": "revTPSS", "program": "VASP 6.6.1", "notes": ["In our tests this functional took one or more elements, which it isn't run on, to energies that seem too low by over 0.1 eV per atom. A compound could do the same."], "values": {"formation energy": -4.111}, "minus_measured": {"formation energy": 0.341}, "volume_above_measured_percent": 1.3}, {"method": "r²SCAN", "program": "our DFT code", "notes": ["Its formation energy is from hcp Y (space group P6_3/mmc, ferromagnetic in r²SCAN, unlike the real metal; the moments lower it by about 40 meV per atom) and F₂ molecules."], "values": {"formation energy": -4.486, "cohesive energy": 6.18}, "minus_measured": {"formation energy": -0.034, "cohesive energy": 0.02}, "volume_above_measured_percent": 0.2, "vCPU_hours": 0.074, "longest_run": "Our DFT code, r²SCAN single point (16 atoms, 192 k-points): 17 s on 4 vCPUs (Intel Xeon Platinum 8488C)"}, {"method": "r²SCAN", "program": "VASP 6.6.1", "notes": ["Its formation energy is from hcp Y (space group P6_3/mmc, ferromagnetic in r²SCAN, unlike the real metal; the moments lower it by about 40 meV per atom) and F₂ molecules."], "values": {"formation energy": -4.492, "cohesive energy": 6.15}, "minus_measured": {"formation energy": -0.04, "cohesive energy": -0.01}, "volume_above_measured_percent": 0.4}, {"method": "r²SCAN", "program": "ABINIT 10.8.3", "notes": ["Its formation energy is from hcp Y (space group P6_3/mmc, ferromagnetic in r²SCAN, unlike the real metal; the moments lower it by about 40 meV per atom) and F₂ molecules.", "With this program's PAW files, the formation energies of some oxides, nitrides and fluorides lay 0.04 to 0.07 eV per atom from another program's in tests."], "values": {"formation energy": -4.491}, "minus_measured": {"formation energy": -0.039}, "volume_above_measured_percent": 0.1}, {"method": "r²SCAN+D3", "program": "our DFT code", "notes": ["Its formation energy is from hcp Y (space group P6_3/mmc, ferromagnetic in r²SCAN+D3, unlike the real metal; the moments lower it by about 40 meV per atom) and F₂ molecules."], "values": {"formation energy": -4.517}, "minus_measured": {"formation energy": -0.065}, "volume_above_measured_percent": -0.6, "vCPU_hours": 0.096, "longest_run": "Our DFT code, r²SCAN+D3 relaxation (16 atoms, 48 k-points, 6 steps): 16 s on 4 vCPUs (Intel Xeon)"}, {"method": "r²SCAN+D4", "program": "our DFT code", "notes": ["Its formation energy is from hcp Y (space group P6_3/mmc, ferromagnetic in r²SCAN+D4, unlike the real metal; the moments lower it by about 40 meV per atom) and F₂ molecules."], "values": {"formation energy": -4.52}, "minus_measured": {"formation energy": -0.068}, "volume_above_measured_percent": -0.4, "vCPU_hours": 0.087, "longest_run": "Our DFT code, r²SCAN+D4 single point (16 atoms, 48 k-points, spin-polarised): 15 s on 4 vCPUs (Intel Xeon)"}, {"method": "r²SCAN+rVV10", "program": "our DFT code", "notes": ["Its formation energy is from hcp Y (space group P6_3/mmc, ferromagnetic in r²SCAN+rVV10, unlike the real metal; the moments lower it by about 40 meV per atom) and F₂ molecules."], "values": {"formation energy": -4.543, "cohesive energy": 6.29}, "minus_measured": {"formation energy": -0.091, "cohesive energy": 0.13}, "volume_above_measured_percent": -1.0, "vCPU_hours": 0.062, "longest_run": "Our DFT code, r²SCAN+rVV10 single point (16 atoms, 192 k-points): 12 s on 4 vCPUs (Intel Xeon 6975P-C)"}, {"method": "SCAN", "program": "VASP 6.6.1", "notes": ["Its formation energy is from hcp Y (space group P6_3/mmc, ferromagnetic in SCAN, unlike the real metal) and F₂ molecules."], "values": {"formation energy": -4.514}, "minus_measured": {"formation energy": -0.062}, "volume_above_measured_percent": -0.4}], "hybrid functionals": [{"method": "B3LYP", "program": "our DFT code", "values": {"formation energy": -4.493}, "minus_measured": {"formation energy": -0.041}, "volume_above_measured_percent": 7.6, "vCPU_hours": 0.3, "longest_run": "Our DFT code, B3LYP relaxation (16 atoms, 16 k-points, 8 steps): 25 s on 16 vCPUs (AMD EPYC)", "notes_on_the_results": {"notes": ["Its formation energy is from hcp Y (space group P6_3/mmc, antiferromagnetic in the lowest state that our search found in B3LYP, unlike the real metal) and F₂ molecules."]}}, {"method": "HSE06", "program": "our DFT code", "notes": ["Its formation energy is from hcp Y (space group P6_3/mmc, ferromagnetic in the lowest state that our search found in HSE06, unlike the real metal; the moments lower it by about 50 meV per atom) and F₂ molecules."], "values": {"formation energy": -4.325}, "minus_measured": {"formation energy": 0.127}, "volume_above_measured_percent": 3.5, "vCPU_hours": 0.26, "longest_run": "Our DFT code, HSE06 relaxation (16 atoms, 16 k-points, 7 steps): 26 s on 16 vCPUs (AMD EPYC)"}, {"method": "HSE06", "program": "VASP 6.6.1", "notes": ["Its formation energy is from hcp Y (space group P6_3/mmc, ferromagnetic in the lowest state that our search found in HSE06, unlike the real metal; the moments lower it by about 50 meV per atom) and F₂ molecules."], "values": {"formation energy": -4.325}, "minus_measured": {"formation energy": 0.127}, "volume_above_measured_percent": 2.2}, {"method": "HSE06+D3", "program": "our DFT code", "values": {"formation energy": -4.38}, "minus_measured": {"formation energy": 0.072}, "volume_above_measured_percent": -1.1, "vCPU_hours": 0.32, "longest_run": "Our DFT code, HSE06+D3 relaxation (16 atoms, 16 k-points, 5 steps): 33 s on 16 vCPUs (AMD EPYC)", "notes_on_the_results": {"notes": ["Its formation energy is from hcp Y (space group P6_3/mmc, antiferromagnetic in the lowest state that our search found in HSE06+D3, unlike the real metal) and F₂ molecules."]}}, {"method": "HSEsol", "program": "our DFT code", "notes": ["Its formation energy is from hcp Y (space group P6_3/mmc, ferromagnetic in the lowest state that our search found in HSEsol, unlike the real metal) and F₂ molecules."], "values": {"formation energy": -4.385}, "minus_measured": {"formation energy": 0.067}, "volume_above_measured_percent": -2.5, "vCPU_hours": 0.45, "longest_run": "Our DFT code, HSEsol relaxation (16 atoms, 16 k-points, 4 steps): 41 s on 16 vCPUs (AMD EPYC)"}, {"method": "PBE0", "program": "our DFT code", "notes": ["Its formation energy is from hcp Y (space group P6_3/mmc, ferromagnetic in the lowest state that our search found in PBE0, unlike the real metal) and F₂ molecules."], "values": {"formation energy": -4.34}, "minus_measured": {"formation energy": 0.112}, "volume_above_measured_percent": 2.5, "vCPU_hours": 0.28, "longest_run": "Our DFT code, PBE0 relaxation (16 atoms, 16 k-points, 8 steps): 32 s on 16 vCPUs (AMD EPYC)"}, {"method": "r²SCAN0", "program": "our DFT code", "values": {"formation energy": -4.608}, "minus_measured": {"formation energy": -0.156}, "volume_above_measured_percent": -1.2, "vCPU_hours": 0.31, "longest_run": "Our DFT code, r²SCAN0 relaxation (16 atoms, 16 k-points, 5 steps): 39 s on 16 vCPUs (AMD EPYC)", "notes_on_the_results": {"notes": ["Its formation energy is from hcp Y (space group P6_3/mmc, antiferromagnetic in the lowest state that our search found in r²SCAN0, unlike the real metal) and F₂ molecules."]}}, {"method": "r²SCANh", "program": "our DFT code", "values": {"formation energy": -4.537}, "minus_measured": {"formation energy": -0.085}, "volume_above_measured_percent": -0.3, "vCPU_hours": 0.23, "longest_run": "Our DFT code, r²SCANh relaxation (16 atoms, 16 k-points, 4 steps): 19 s on 16 vCPUs (AMD EPYC)", "notes_on_the_results": {"notes": ["Its formation energy is from hcp Y (space group P6_3/mmc, ferromagnetic in the lowest state that our search found in r²SCANh, unlike the real metal; the moments lower it by about 75 meV per atom) and F₂ molecules."]}}], "the RPA": [{"method": "RPA", "program": "VASP 6.6.1", "structure_from": "r²SCAN", "uncertainty_of_the_calculation": {"formation energy": 0.03, "cohesive energy": 0.08}, "notes": ["The RPA's orbitals, r²SCAN's and not PBEsol's, were chosen here partly because they matched measured energies and volumes slightly better, in tests that may have included this crystal."], "values": {"formation energy": -4.41, "cohesive energy": 6.02}, "minus_measured": {"formation energy": 0.04, "cohesive energy": -0.14}}], "quantum Monte Carlo and coupled clusters": [{"method": "diffusion Monte Carlo", "program": "QMCPACK 4.4.0; Quantum ESPRESSO 7.5", "structure_from": "r²SCAN", "uncertainty_of_the_calculation": {"cohesive energy": 0.1}, "values": {"cohesive energy": 6.3}, "minus_measured": {"cohesive energy": 0.14}, "notes_on_the_results": {"notes": ["In our tests, repeated runs of single compounds of Sc, Y and La differed by up to about 0.2 eV per atom, so the cohesive energy of YF₃ may be less sure than its error suggests."]}}]}, "without_a_value": [{"methods": ["AM05 in VASP"], "why": "Our set-up doesn't run it."}, {"methods": ["optB88-vdW in VASP"], "why": "Our set-up doesn't run it."}, {"methods": ["r²SCAN-L in VASP"], "why": "Our set-up doesn't run it."}, {"methods": ["OFR2 in VASP"], "why": "Our set-up doesn't run it."}, {"methods": ["AFQMC on cohesion, on r²SCAN in our DFT code"], "why": "Our set-up doesn't run it: Its cell has over 96 electrons to be walked, which is too many for the memory that a run is given here, in the larger basis that a cohesive energy needs."}]}